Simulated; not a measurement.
{"formula": "RbCu2VS4", "space_group": "Ama2", "property": "cell", "units": {"volume": "Å³ per atom", "a": "Å", "b": "Å", "c": "Å"}, "notes": ["The measured volume is a single paper's, mostly at room temperature, and other papers' can differ from it by 1 or 2%.", "A calculated cell leaves out zero-point and thermal expansion, unless its method names them.", "The starting structure is a measured one from the Crystallography Open Database, with 16 atoms in the primitive cell.", "The ground states with a U are in PBE+U (U = 2.4 eV on V).", "A method without structure_from relaxed the crystal itself. Its time sums all of its runs on this crystal, with any search of magnetic orders. A method with structure_from starts from that ground state, whose runs its time leaves out, and so does one with relaxed_again_from, which then relaxes the crystal by its own method. Runs on elements and free atoms, which many crystals share, are mostly left out too. Machines differ, so like runs' times can differ severalfold. K-points are counted before symmetry."], "measured": [{"quantity": "volume", "value": 22.71, "conditions": "at an unlisted temperature", "source": "Tillinski et al., Acta Crystallographica C, 2001; COD 2011900"}, {"quantity": "a", "value": 7.382, "conditions": "at an unlisted temperature", "source": "Tillinski et al., Acta Crystallographica C, 2001; COD 2011900"}, {"quantity": "b", "value": 18.187, "conditions": "at an unlisted temperature", "source": "Tillinski et al., Acta Crystallographica C, 2001; COD 2011900"}, {"quantity": "c", "value": 5.413, "conditions": "at an unlisted temperature", "source": "Tillinski et al., Acta Crystallographica C, 2001; COD 2011900"}], "calculated": {"the local density approximation": [{"method": "LDA", "program": "our DFT code", "values": {"volume": 20.7, "a": 7.145, "b": 17.6, "c": 5.267}, "minus_measured": {"volume": -2.01, "a": -0.237, "b": -0.587, "c": -0.146}, "volume_above_measured_percent": -8.9, "vCPU_hours": 0.21, "longest_run": "Our DFT code, LDA single point with band energies (16 atoms, 36 k-points, bands at 62 k-points): 41 s on 4 vCPUs (Intel Xeon)"}], "GGAs": [{"method": "AM05", "program": "VASP 6.6.1", "values": {"volume": 22.99, "a": 7.417, "b": 18.523, "c": 5.355}, "minus_measured": {"volume": 0.28, "a": 0.035, "b": 0.336, "c": -0.058}, "volume_above_measured_percent": 1.2}, {"method": "BLYP", "program": "our DFT code", "values": {"volume": 25.97, "a": 7.787, "b": 19.217, "c": 5.553}, "minus_measured": {"volume": 3.26, "a": 0.405, "b": 1.03, "c": 0.14}, "volume_above_measured_percent": 14.3, "vCPU_hours": 0.2, "longest_run": "Our DFT code, BLYP single point with band energies (16 atoms, 24 k-points, bands at 50 k-points): 41 s on 4 vCPUs (Intel Xeon)"}, {"method": "PBE", "program": "VASP 6.6.1", "values": {"volume": 23.99, "a": 7.536, "b": 18.741, "c": 5.436}, "minus_measured": {"volume": 1.28, "a": 0.154, "b": 0.554, "c": 0.023}, "volume_above_measured_percent": 5.6}, {"method": "PBE", "program": "our DFT code", "values": {"volume": 23.93, "a": 7.532, "b": 18.718, "c": 5.432}, "minus_measured": {"volume": 1.22, "a": 0.15, "b": 0.531, "c": 0.019}, "volume_above_measured_percent": 5.4, "vCPU_hours": 0.18, "longest_run": "Our DFT code, PBE single point with band energies (16 atoms, 24 k-points, bands at 50 k-points): 43 s on 4 vCPUs (Intel Xeon)"}, {"method": "PBEsol", "program": "our DFT code", "values": {"volume": 22.05, "a": 7.305, "b": 18.11, "c": 5.333}, "minus_measured": {"volume": -0.66, "a": -0.077, "b": -0.077, "c": -0.08}, "volume_above_measured_percent": -2.9, "vCPU_hours": 0.21, "longest_run": "Our DFT code, PBEsol single point with band energies (16 atoms, 36 k-points, bands at 64 k-points): 47 s on 4 vCPUs (Intel Xeon)"}, {"method": "PBEsol", "program": "VASP 6.6.1", "values": {"volume": 22.07, "a": 7.308, "b": 18.103, "c": 5.338}, "minus_measured": {"volume": -0.64, "a": -0.074, "b": -0.084, "c": -0.075}, "volume_above_measured_percent": -2.8}, {"method": "revPBE", "program": "our DFT code", "values": {"volume": 25.58, "a": 7.706, "b": 19.323, "c": 5.496}, "minus_measured": {"volume": 2.87, "a": 0.324, "b": 1.136, "c": 0.083}, "volume_above_measured_percent": 12.6, "vCPU_hours": 0.18, "longest_run": "Our DFT code, revPBE single point with band energies (16 atoms, 24 k-points, bands at 51 k-points): 43 s on 4 vCPUs (Intel Xeon)"}, {"method": "RPBE", "program": "our DFT code", "values": {"volume": 25.97, "a": 7.752, "b": 19.43, "c": 5.517}, "minus_measured": {"volume": 3.26, "a": 0.37, "b": 1.243, "c": 0.104}, "volume_above_measured_percent": 14.3, "vCPU_hours": 0.19, "longest_run": "Our DFT code, RPBE single point with band energies (16 atoms, 24 k-points, bands at 50 k-points): 40 s on 4 vCPUs (Intel Xeon)"}], "GGAs with dispersion forces": [{"method": "BEEF-vdW", "program": "VASP 6.6.1", "values": {"volume": 24.34, "a": 7.57, "b": 18.793, "c": 5.476}, "minus_measured": {"volume": 1.63, "a": 0.188, "b": 0.606, "c": 0.063}, "volume_above_measured_percent": 7.2}, {"method": "optB86b-vdW", "program": "VASP 6.6.1", "values": {"volume": 22.27, "a": 7.314, "b": 18.098, "c": 5.383}, "minus_measured": {"volume": -0.44, "a": -0.068, "b": -0.089, "c": -0.03}, "volume_above_measured_percent": -2.0}, {"method": "optB88-vdW", "program": "VASP 6.6.1", "values": {"volume": 22.66, "a": 7.366, "b": 18.172, "c": 5.418}, "minus_measured": {"volume": -0.05, "a": -0.016, "b": -0.015, "c": 0.005}, "volume_above_measured_percent": -0.2}, {"method": "PBE+D3", "program": "our DFT code", "values": {"volume": 21.87, "a": 7.263, "b": 17.996, "c": 5.354}, "minus_measured": {"volume": -0.84, "a": -0.119, "b": -0.191, "c": -0.059}, "volume_above_measured_percent": -3.7, "vCPU_hours": 0.2, "longest_run": "Our DFT code, PBE+D3 single point with band energies (16 atoms, 36 k-points, bands at 63 k-points): 47 s on 4 vCPUs (Intel Xeon)"}, {"method": "rev-vdW-DF2", "program": "VASP 6.6.1", "values": {"volume": 22.35, "a": 7.326, "b": 18.115, "c": 5.388}, "minus_measured": {"volume": -0.36, "a": -0.056, "b": -0.072, "c": -0.025}, "volume_above_measured_percent": -1.6}, {"method": "revPBE+D3", "program": "our DFT code", "values": {"volume": 21.42, "a": 7.178, "b": 17.913, "c": 5.331}, "minus_measured": {"volume": -1.29, "a": -0.204, "b": -0.274, "c": -0.082}, "volume_above_measured_percent": -5.7, "vCPU_hours": 0.21, "longest_run": "Our DFT code, revPBE+D3 single point with band energies (16 atoms, 36 k-points, bands at 62 k-points): 42 s on 4 vCPUs (Intel Xeon)"}, {"method": "rVV10", "program": "VASP 6.6.1", "values": {"volume": 22.73, "a": 7.377, "b": 18.129, "c": 5.438}, "minus_measured": {"volume": 0.02, "a": -0.005, "b": -0.058, "c": 0.025}, "volume_above_measured_percent": 0.1}, {"method": "vdW-DF-cx", "program": "VASP 6.6.1", "values": {"volume": 22.05, "a": 7.286, "b": 18.074, "c": 5.359}, "minus_measured": {"volume": -0.66, "a": -0.096, "b": -0.113, "c": -0.054}, "volume_above_measured_percent": -2.9}, {"method": "vdW-DF2", "program": "VASP 6.6.1", "values": {"volume": 24.83, "a": 7.63, "b": 18.679, "c": 5.575}, "minus_measured": {"volume": 2.12, "a": 0.248, "b": 0.492, "c": 0.162}, "volume_above_measured_percent": 9.3}, {"method": "vdW-DF3-opt2", "program": "VASP 6.6.1", "values": {"volume": 22.07, "a": 7.293, "b": 18.012, "c": 5.376}, "minus_measured": {"volume": -0.64, "a": -0.089, "b": -0.175, "c": -0.037}, "volume_above_measured_percent": -2.8}], "meta-GGAs": [{"method": "LAK", "program": "VASP 6.6.1", "values": {"volume": 23.6, "a": 7.513, "b": 18.38, "c": 5.469}, "minus_measured": {"volume": 0.89, "a": 0.131, "b": 0.193, "c": 0.056}, "volume_above_measured_percent": 3.9}, {"method": "MS2", "program": "VASP 6.6.1", "values": {"volume": 22.86, "a": 7.396, "b": 18.426, "c": 5.369}, "minus_measured": {"volume": 0.15, "a": 0.014, "b": 0.239, "c": -0.044}, "volume_above_measured_percent": 0.7}, {"method": "revTPSS", "program": "VASP 6.6.1", "values": {"volume": 23.05, "a": 7.393, "b": 18.59, "c": 5.366}, "minus_measured": {"volume": 0.34, "a": 0.011, "b": 0.403, "c": -0.047}, "volume_above_measured_percent": 1.5}, {"method": "r²SCAN", "program": "our DFT code", "values": {"volume": 22.95, "a": 7.404, "b": 18.397, "c": 5.391}, "minus_measured": {"volume": 0.24, "a": 0.022, "b": 0.21, "c": -0.022}, "volume_above_measured_percent": 1.1, "vCPU_hours": 0.26, "longest_run": "Our DFT code, r²SCAN single point (16 atoms, 135 k-points): 45 s on 4 vCPUs (Intel Xeon)"}, {"method": "r²SCAN", "program": "VASP 6.6.1", "values": {"volume": 23.01, "a": 7.409, "b": 18.427, "c": 5.393}, "minus_measured": {"volume": 0.3, "a": 0.027, "b": 0.24, "c": -0.02}, "volume_above_measured_percent": 1.3}, {"method": "r²SCAN", "program": "ABINIT 10.8.3", "values": {"volume": 23.1, "a": 7.42, "b": 18.442, "c": 5.402}, "minus_measured": {"volume": 0.39, "a": 0.038, "b": 0.255, "c": -0.011}, "volume_above_measured_percent": 1.7}, {"method": "r²SCAN+D3", "program": "our DFT code", "values": {"volume": 22.04, "a": 7.292, "b": 18.051, "c": 5.359}, "minus_measured": {"volume": -0.67, "a": -0.09, "b": -0.136, "c": -0.054}, "volume_above_measured_percent": -2.9, "vCPU_hours": 0.3, "longest_run": "Our DFT code, r²SCAN+D3 single point (16 atoms, 135 k-points): 43 s on 4 vCPUs (Intel Xeon)"}, {"method": "r²SCAN+D4", "program": "our DFT code", "values": {"volume": 22.39, "a": 7.331, "b": 18.199, "c": 5.37}, "minus_measured": {"volume": -0.32, "a": -0.051, "b": 0.012, "c": -0.043}, "volume_above_measured_percent": -1.4, "vCPU_hours": 0.27, "longest_run": "Our DFT code, r²SCAN+D4 single point (16 atoms, 135 k-points): 39 s on 4 vCPUs (Intel Xeon)"}, {"method": "r²SCAN+rVV10", "program": "our DFT code", "values": {"volume": 22.14, "a": 7.301, "b": 18.083, "c": 5.365}, "minus_measured": {"volume": -0.57, "a": -0.081, "b": -0.104, "c": -0.048}, "volume_above_measured_percent": -2.5, "vCPU_hours": 0.47, "longest_run": "Our DFT code, r²SCAN+rVV10 single point with band energies (16 atoms, 36 k-points, bands at 63 k-points): 40 s on 16 vCPUs (Intel Xeon)"}], "functionals with a Hubbard U": [{"method": "PBE+U", "program": "our DFT code", "values": {"volume": 24.04, "a": 7.53, "b": 18.752, "c": 5.448}, "minus_measured": {"volume": 1.33, "a": 0.148, "b": 0.565, "c": 0.035}, "volume_above_measured_percent": 5.9, "vCPU_hours": 0.44, "longest_run": "Our DFT code, PBE+U single point with band energies (16 atoms, 135 k-points, bands at 50 k-points): 60 s on 16 vCPUs (Intel Xeon)"}], "hybrid functionals": [{"method": "B3LYP", "program": "our DFT code", "values": {"volume": 25.38, "a": 7.734, "b": 18.955, "c": 5.54}, "minus_measured": {"volume": 2.67, "a": 0.352, "b": 0.768, "c": 0.127}, "volume_above_measured_percent": 11.8, "vCPU_hours": 1.8, "longest_run": "Our DFT code, B3LYP relaxation (16 atoms, 36 k-points, 5 steps): 3.2 min on 16 vCPUs (Intel Xeon)"}, {"method": "HSE06", "program": "our DFT code", "values": {"volume": 23.82, "a": 7.531, "b": 18.595, "c": 5.444}, "minus_measured": {"volume": 1.11, "a": 0.149, "b": 0.408, "c": 0.031}, "volume_above_measured_percent": 4.9, "vCPU_hours": 0.94, "longest_run": "Our DFT code, HSE06 relaxation (16 atoms, 36 k-points, 5 steps): 62 s on 16 vCPUs (AMD EPYC)"}, {"method": "HSE06+D3", "program": "our DFT code", "values": {"volume": 21.36, "a": 7.202, "b": 17.754, "c": 5.345}, "minus_measured": {"volume": -1.35, "a": -0.18, "b": -0.433, "c": -0.068}, "volume_above_measured_percent": -6.0, "vCPU_hours": 0.8, "longest_run": "Our DFT code, HSE06+D3 relaxation (16 atoms, 36 k-points, 5 steps): 59 s on 16 vCPUs (AMD EPYC)"}, {"method": "HSEsol", "program": "our DFT code", "values": {"volume": 22.43, "a": 7.361, "b": 18.174, "c": 5.364}, "minus_measured": {"volume": -0.28, "a": -0.021, "b": -0.013, "c": -0.049}, "volume_above_measured_percent": -1.3, "vCPU_hours": 7.2, "longest_run": "Our DFT code, HSEsol relaxation (16 atoms, 36 k-points, 5 steps): 18 min on 16 vCPUs (Intel Xeon)"}, {"method": "PBE0", "program": "our DFT code", "values": {"volume": 23.76, "a": 7.524, "b": 18.583, "c": 5.439}, "minus_measured": {"volume": 1.05, "a": 0.142, "b": 0.396, "c": 0.026}, "volume_above_measured_percent": 4.6, "vCPU_hours": 1.0, "longest_run": "Our DFT code, PBE0 relaxation (16 atoms, 36 k-points, 5 steps): 84 s on 16 vCPUs (AMD EPYC)"}, {"method": "r²SCAN0", "program": "our DFT code", "values": {"volume": 23.13, "a": 7.431, "b": 18.388, "c": 5.417}, "minus_measured": {"volume": 0.42, "a": 0.049, "b": 0.201, "c": 0.004}, "volume_above_measured_percent": 1.9, "vCPU_hours": 1.2, "longest_run": "Our DFT code, r²SCAN0 relaxation (16 atoms, 36 k-points, 4 steps): 1.7 min on 16 vCPUs (AMD EPYC)"}, {"method": "r²SCANh", "program": "our DFT code", "values": {"volume": 23.01, "a": 7.415, "b": 18.394, "c": 5.399}, "minus_measured": {"volume": 0.3, "a": 0.033, "b": 0.207, "c": -0.014}, "volume_above_measured_percent": 1.3, "vCPU_hours": 1.4, "longest_run": "Our DFT code, r²SCANh relaxation (16 atoms, 36 k-points, 4 steps): 3.5 min on 16 vCPUs (Intel Xeon)"}]}, "without_a_value": [{"methods": ["SCAN in VASP"], "why": "Our set-up doesn't run it."}, {"methods": ["r²SCAN-L in VASP"], "why": "Our set-up doesn't run it."}, {"methods": ["OFR2 in VASP"], "why": "Our set-up doesn't run it."}]}